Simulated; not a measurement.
{"formula": "Mn2VAl", "space_group": "Fm-3m", "property": "magnetic order and moments", "units": {"net spin moment": "μB per formula unit", "spin moment of Mn": "μB", "spin moment of V": "μB"}, "notes": ["A real order can be non-collinear, or repeat over a longer distance than any of the few arrangements that are calculated.", "A measured moment includes the orbital part, which a calculation without spin–orbit coupling leaves out.", "An ordered moment that is measured by neutrons includes the orbital part, and in an antiferromagnet is lowered by zero-point fluctuations of the spins, while a calculated one is the spin within a sphere.", "An atom's calculated moment is the spin within a sphere whose radius is about 0.4 of its shortest bond. That isn't what is measured: in an ionic crystal it leaves out part of the ion's spin, a tenth in one test. So no difference from a measured moment is worked out.", "A ground state's magnetic order is among collinear orders.", "A ground state's net spin moment is of the spins alone.", "A ground state's spin moment of Mn is of the spin within an atomic sphere.", "A ground state's spin moment of V is of the spin within an atomic sphere.", "A hybrid's magnetic order is among a few collinear orders from r²SCAN's search.", "The starting structure is a calculated one from the Materials Project, with 4 atoms in the primitive cell.", "Each ground state has the lowest of a few collinear magnetic orders, which needn't be the real crystal's.", "A method without structure_from relaxed the crystal itself. Its time sums all of its runs on this crystal, with any search of magnetic orders. A method with structure_from starts from that ground state, whose runs its time leaves out, and so does one with relaxed_again_from, which then relaxes the crystal by its own method. Runs on elements and free atoms, which many crystals share, are mostly left out too. Machines differ, so like runs' times can differ severalfold. K-points are counted before symmetry."], "measured": [{"quantity": "magnetic order", "value": "ferrimagnetic", "conditions": "by neutron diffraction", "source": "quoted by Şaşıoğlu et al., arXiv:cond-mat/0504679, 2005"}, {"quantity": "net moment", "value": 1.94, "conditions": "at 5 K, by magnetisation measurements", "source": "quoted by Şaşıoğlu et al., arXiv:cond-mat/0504679, 2005"}, {"quantity": "ordered moment of Mn", "value": 1.5, "conditions": "give or take 0.3, by neutron diffraction", "source": "quoted by Şaşıoğlu et al., arXiv:cond-mat/0504679, 2005"}, {"quantity": "ordered moment of V", "value": 0.9, "conditions": "by neutron diffraction", "source": "quoted by Şaşıoğlu et al., arXiv:cond-mat/0504679, 2005"}], "calculated": {"the local density approximation": [{"method": "LDA", "program": "our DFT code", "qualified_as": {"magnetic order": "its energy against the other sort of order wasn't established"}, "values": {"magnetic order": "ferrimagnetic", "net spin moment": 1.91, "spin moment of Mn": 1.14, "spin moment of V": 0.44}, "minus_measured": {"net spin moment": -0.03}, "vCPU_hours": 0.34, "longest_run": "Our DFT code, LDA single point (8 atoms, 432 k-points, spin-polarised, light settings): 56 s on 4 vCPUs (AMD EPYC)"}], "GGAs": [{"method": "AM05", "program": "VASP 6.6.1", "qualified_as": {"magnetic order": "its energy against the other sort of order wasn't established"}, "values": {"magnetic order": "ferrimagnetic", "net spin moment": 1.97, "spin moment of Mn": 1.26, "spin moment of V": 0.58}, "minus_measured": {"net spin moment": 0.03}}, {"method": "BLYP", "program": "our DFT code", "qualified_as": {"magnetic order": "its energy against the other sort of order wasn't established"}, "values": {"magnetic order": "ferrimagnetic", "net spin moment": 1.99, "spin moment of Mn": 1.39, "spin moment of V": 0.76}, "minus_measured": {"net spin moment": 0.05}, "vCPU_hours": 0.43, "longest_run": "Our DFT code, BLYP single point (8 atoms, 432 k-points, spin-polarised, light settings): 46 s on 16 vCPUs (Intel Xeon)"}, {"method": "PBE", "program": "VASP 6.6.1", "qualified_as": {"magnetic order": "its energy against the other sort of order wasn't established"}, "values": {"magnetic order": "ferrimagnetic", "net spin moment": 2.0, "spin moment of Mn": 1.39, "spin moment of V": 0.75}, "minus_measured": {"net spin moment": 0.06}}, {"method": "PBE", "program": "our DFT code", "qualified_as": {"magnetic order": "its energy against the other sort of order wasn't established"}, "values": {"magnetic order": "ferrimagnetic", "net spin moment": 2.0, "spin moment of Mn": 1.39, "spin moment of V": 0.75}, "minus_measured": {"net spin moment": 0.06}, "vCPU_hours": 0.24, "longest_run": "Our DFT code, PBE single point (4 atoms, 8×8×8 k-mesh, spin-polarised, light settings): 17 s on 4 vCPUs (Intel Xeon)"}, {"method": "PBEsol", "program": "our DFT code", "qualified_as": {"magnetic order": "its energy against the other sort of order wasn't established"}, "values": {"magnetic order": "ferrimagnetic", "net spin moment": 1.98, "spin moment of Mn": 1.29, "spin moment of V": 0.61}, "minus_measured": {"net spin moment": 0.04}, "vCPU_hours": 0.29, "longest_run": "Our DFT code, PBEsol single point (8 atoms, 432 k-points, spin-polarised, light settings): 19 s on 16 vCPUs (AMD EPYC)"}, {"method": "PBEsol", "program": "VASP 6.6.1", "qualified_as": {"magnetic order": "its energy against the other sort of order wasn't established"}, "values": {"magnetic order": "ferrimagnetic", "net spin moment": 1.98, "spin moment of Mn": 1.29, "spin moment of V": 0.61}, "minus_measured": {"net spin moment": 0.04}}, {"method": "revPBE", "program": "our DFT code", "qualified_as": {"magnetic order": "its energy against the other sort of order wasn't established"}, "values": {"magnetic order": "ferrimagnetic", "net spin moment": 2.0, "spin moment of Mn": 1.46, "spin moment of V": 0.85}, "minus_measured": {"net spin moment": 0.06}, "vCPU_hours": 0.45, "longest_run": "Our DFT code, revPBE single point (8 atoms, 864 k-points, spin-polarised): 42 s on 4 vCPUs (Intel Xeon)"}, {"method": "RPBE", "program": "our DFT code", "qualified_as": {"magnetic order": "its energy against the other sort of order wasn't established"}, "values": {"magnetic order": "ferrimagnetic", "net spin moment": 2.0, "spin moment of Mn": 1.48, "spin moment of V": 0.89}, "minus_measured": {"net spin moment": 0.06}, "vCPU_hours": 0.94, "longest_run": "Our DFT code, RPBE single point (8 atoms, 864 k-points, spin-polarised): 1.9 min on 16 vCPUs (AMD EPYC)"}], "GGAs with dispersion forces": [{"method": "BEEF-vdW", "program": "VASP 6.6.1", "qualified_as": {"magnetic order": "its energy against the other sort of order wasn't established"}, "values": {"magnetic order": "ferrimagnetic", "net spin moment": 2.0, "spin moment of Mn": 1.48, "spin moment of V": 0.87}, "minus_measured": {"net spin moment": 0.06}}, {"method": "optB86b-vdW", "program": "VASP 6.6.1", "qualified_as": {"magnetic order": "its energy against the other sort of order wasn't established"}, "values": {"magnetic order": "ferrimagnetic", "net spin moment": 1.99, "spin moment of Mn": 1.33, "spin moment of V": 0.68}, "minus_measured": {"net spin moment": 0.05}}, {"method": "optB88-vdW", "program": "VASP 6.6.1", "qualified_as": {"magnetic order": "its energy against the other sort of order wasn't established"}, "values": {"magnetic order": "ferrimagnetic", "net spin moment": 1.99, "spin moment of Mn": 1.35, "spin moment of V": 0.7}, "minus_measured": {"net spin moment": 0.05}}, {"method": "PBE+D3", "program": "our DFT code", "qualified_as": {"magnetic order": "its energy against the other sort of order wasn't established"}, "values": {"magnetic order": "ferrimagnetic", "net spin moment": 1.99, "spin moment of Mn": 1.33, "spin moment of V": 0.67}, "minus_measured": {"net spin moment": 0.05}, "vCPU_hours": 0.26, "longest_run": "Our DFT code, PBE+D3 single point (8 atoms, 864 k-points, spin-polarised): 19 s on 4 vCPUs (Intel Xeon)"}, {"method": "rev-vdW-DF2", "program": "VASP 6.6.1", "qualified_as": {"magnetic order": "its energy against the other sort of order wasn't established"}, "values": {"magnetic order": "ferrimagnetic", "net spin moment": 1.99, "spin moment of Mn": 1.32, "spin moment of V": 0.66}, "minus_measured": {"net spin moment": 0.05}}, {"method": "revPBE+D3", "program": "our DFT code", "qualified_as": {"magnetic order": "its energy against the other sort of order wasn't established"}, "values": {"magnetic order": "ferrimagnetic", "net spin moment": 1.99, "spin moment of Mn": 1.33, "spin moment of V": 0.68}, "minus_measured": {"net spin moment": 0.05}, "vCPU_hours": 0.3, "longest_run": "Our DFT code, revPBE+D3 single point (8 atoms, 432 k-points, spin-polarised, light settings): 23 s on 16 vCPUs (AMD EPYC)"}, {"method": "rVV10", "program": "VASP 6.6.1", "qualified_as": {"magnetic order": "its energy against the other sort of order wasn't established"}, "values": {"magnetic order": "ferrimagnetic", "net spin moment": 1.99, "spin moment of Mn": 1.32, "spin moment of V": 0.65}, "minus_measured": {"net spin moment": 0.05}}, {"method": "vdW-DF-cx", "program": "VASP 6.6.1", "qualified_as": {"magnetic order": "its energy against the other sort of order wasn't established"}, "values": {"magnetic order": "ferrimagnetic", "net spin moment": 1.99, "spin moment of Mn": 1.32, "spin moment of V": 0.65}, "minus_measured": {"net spin moment": 0.05}}, {"method": "vdW-DF2", "program": "VASP 6.6.1", "qualified_as": {"magnetic order": "its energy against the other sort of order wasn't established"}, "values": {"magnetic order": "ferrimagnetic", "net spin moment": 1.99, "spin moment of Mn": 1.38, "spin moment of V": 0.73}, "minus_measured": {"net spin moment": 0.05}}, {"method": "vdW-DF3-opt2", "program": "VASP 6.6.1", "qualified_as": {"magnetic order": "its energy against the other sort of order wasn't established"}, "values": {"magnetic order": "ferrimagnetic", "net spin moment": 1.98, "spin moment of Mn": 1.31, "spin moment of V": 0.65}, "minus_measured": {"net spin moment": 0.04}}], "meta-GGAs": [{"method": "LAK", "program": "VASP 6.6.1", "qualified_as": {"magnetic order": "its energy against the other sort of order wasn't established"}, "values": {"magnetic order": "ferrimagnetic", "net spin moment": 4.41, "spin moment of Mn": 3.55, "spin moment of V": 2.23}, "minus_measured": {"net spin moment": 2.47}}, {"method": "MS2", "program": "VASP 6.6.1", "qualified_as": {"magnetic order": "its energy against the other sort of order wasn't established"}, "notes": ["In our tests on magnetic metals, MS2's runs in VASP on one structure settled in states up to 0.17 eV per atom apart."], "values": {"magnetic order": "ferrimagnetic", "net spin moment": 2.0, "spin moment of Mn": 1.51, "spin moment of V": 1.0}, "minus_measured": {"net spin moment": 0.06}}, {"method": "OFR2", "program": "VASP 6.6.1", "qualified_as": {"magnetic order": "its energy against the other sort of order wasn't established"}, "values": {"magnetic order": "ferrimagnetic", "net spin moment": 2.0, "spin moment of Mn": 1.49, "spin moment of V": 0.88}, "minus_measured": {"net spin moment": 0.06}}, {"method": "revTPSS", "program": "VASP 6.6.1", "qualified_as": {"magnetic order": "its energy against the other sort of order wasn't established"}, "values": {"magnetic order": "ferrimagnetic", "net spin moment": 2.0, "spin moment of Mn": 1.4, "spin moment of V": 0.77}, "minus_measured": {"net spin moment": 0.06}}, {"method": "r²SCAN", "program": "our DFT code", "qualified_as": {"magnetic order": "its energy against the other sort of order wasn't established"}, "notes": ["In our tests r²SCAN made most magnetic metals' net moments too large, a few by over half. A weak moment can be several times too large, and even a large one may not be real."], "values": {"magnetic order": "ferrimagnetic", "net spin moment": 4.18, "spin moment of Mn": 3.29, "spin moment of V": 2.02}, "minus_measured": {"net spin moment": 2.24}, "vCPU_hours": 0.23, "longest_run": "Our DFT code, r²SCAN single point (8 atoms, 256 k-points, spin-polarised, light settings): 17 s on 4 vCPUs (Intel Xeon)"}, {"method": "r²SCAN", "program": "VASP 6.6.1", "qualified_as": {"magnetic order": "its energy against the other sort of order wasn't established"}, "notes": ["In our tests r²SCAN made most magnetic metals' net moments too large, a few by over half. A weak moment can be several times too large, and even a large one may not be real."], "values": {"magnetic order": "ferrimagnetic", "net spin moment": 4.19, "spin moment of Mn": 3.3, "spin moment of V": 2.03}, "minus_measured": {"net spin moment": 2.25}}, {"method": "r²SCAN", "program": "ABINIT 10.8.3", "qualified_as": {"magnetic order": "its energy against the other sort of order wasn't established"}, "notes": ["In our tests r²SCAN made most magnetic metals' net moments too large, a few by over half. A weak moment can be several times too large, and even a large one may not be real."], "values": {"magnetic order": "ferrimagnetic", "net spin moment": 4.2, "spin moment of Mn": 3.31, "spin moment of V": 2.03}, "minus_measured": {"net spin moment": 2.26}}, {"method": "r²SCAN+D3", "program": "our DFT code", "qualified_as": {"magnetic order": "its energy against the other sort of order wasn't established"}, "notes": ["In our tests, without D3, r²SCAN made most magnetic metals' net moments too large, a few by over half. A weak moment can be several times too large, and even a large one may not be real."], "values": {"magnetic order": "ferrimagnetic", "net spin moment": 4.14, "spin moment of Mn": 3.23, "spin moment of V": 1.96}, "minus_measured": {"net spin moment": 2.2}, "vCPU_hours": 0.51, "longest_run": "Our DFT code, r²SCAN+D3 single point (8 atoms, 864 k-points, spin-polarised): 24 s on 4 vCPUs (Intel Xeon)"}, {"method": "r²SCAN+D4", "program": "our DFT code", "qualified_as": {"magnetic order": "its energy against the other sort of order wasn't established"}, "notes": ["In our tests, without D4, r²SCAN made most magnetic metals' net moments too large, a few by over half. A weak moment can be several times too large, and even a large one may not be real."], "values": {"magnetic order": "ferrimagnetic", "net spin moment": 4.16, "spin moment of Mn": 3.26, "spin moment of V": 1.99}, "minus_measured": {"net spin moment": 2.22}, "vCPU_hours": 0.21, "longest_run": "Our DFT code, r²SCAN+D4 single point (4 atoms, 6×6×6 k-mesh, spin-polarised): 19 s on 4 vCPUs (Intel Xeon)"}, {"method": "r²SCAN+rVV10", "program": "our DFT code", "qualified_as": {"magnetic order": "its energy against the other sort of order wasn't established"}, "notes": ["In our tests, without rVV10, r²SCAN made most magnetic metals' net moments too large, a few by over half. A weak moment can be several times too large, and even a large one may not be real."], "values": {"magnetic order": "ferrimagnetic", "net spin moment": 4.16, "spin moment of Mn": 3.25, "spin moment of V": 1.98}, "minus_measured": {"net spin moment": 2.22}, "vCPU_hours": 0.24, "longest_run": "Our DFT code, r²SCAN+rVV10 single point (8 atoms, 256 k-points, spin-polarised, light settings): 20 s on 4 vCPUs (Intel Xeon)"}, {"method": "SCAN, among collinear orders", "program": "VASP 6.6.1", "qualified_as": {"magnetic order": "its energy against the other sort of order wasn't established"}, "values": {"magnetic order": "ferrimagnetic"}}], "hybrid functionals": [{"method": "B3LYP", "program": "our DFT code", "qualified_as": {"magnetic order": "its energy against the other sort of order wasn't established"}, "values": {"magnetic order": "ferrimagnetic", "net spin moment": 4.62, "spin moment of Mn": 3.71, "spin moment of V": 2.38}, "minus_measured": {"net spin moment": 2.68}, "vCPU_hours": 2.9, "longest_run": "Our DFT code, B3LYP relaxation (4 atoms, 432 k-points, spin-polarised, 6 steps): 7.2 min on 16 vCPUs (AMD EPYC)"}, {"method": "HSE06", "program": "our DFT code", "qualified_as": {"magnetic order": "its energy against the other sort of order wasn't established"}, "values": {"magnetic order": "ferrimagnetic", "net spin moment": 4.88, "spin moment of Mn": 3.92, "spin moment of V": 2.5}, "minus_measured": {"net spin moment": 2.94}, "vCPU_hours": 1.7, "longest_run": "Our DFT code, HSE06 relaxation (4 atoms, 432 k-points, spin-polarised, 5 steps): 3.9 min on 16 vCPUs (AMD EPYC)"}, {"method": "HSE06+D3", "program": "our DFT code", "qualified_as": {"magnetic order": "its energy against the other sort of order wasn't established"}, "values": {"magnetic order": "ferrimagnetic", "net spin moment": 4.69, "spin moment of Mn": 3.78, "spin moment of V": 2.4}, "minus_measured": {"net spin moment": 2.75}, "vCPU_hours": 1.2, "longest_run": "Our DFT code, HSE06+D3 relaxation (4 atoms, 432 k-points, spin-polarised, 4 steps): 1.8 min on 16 vCPUs (AMD EPYC)"}, {"method": "HSEsol", "program": "our DFT code", "qualified_as": {"magnetic order": "its energy against the other sort of order wasn't established"}, "values": {"magnetic order": "ferrimagnetic", "net spin moment": 4.76, "spin moment of Mn": 3.79, "spin moment of V": 2.39}, "minus_measured": {"net spin moment": 2.82}, "vCPU_hours": 2.5, "longest_run": "Our DFT code, HSEsol relaxation (4 atoms, 432 k-points, spin-polarised, 6 steps): 6.5 min on 16 vCPUs (AMD EPYC)"}, {"method": "PBE0", "program": "our DFT code", "qualified_as": {"magnetic order": "its energy against the other sort of order wasn't established"}, "values": {"magnetic order": "ferrimagnetic", "net spin moment": 4.78, "spin moment of Mn": 3.89, "spin moment of V": 2.51}, "minus_measured": {"net spin moment": 2.84}, "vCPU_hours": 1.7, "longest_run": "Our DFT code, PBE0 relaxation (4 atoms, 432 k-points, spin-polarised, 6 steps): 2.8 min on 16 vCPUs (AMD EPYC)"}, {"method": "r²SCAN0", "program": "our DFT code", "qualified_as": {"magnetic order": "its energy against the other sort of order wasn't established"}, "values": {"magnetic order": "ferrimagnetic", "net spin moment": 4.9, "spin moment of Mn": 4.05, "spin moment of V": 2.62}, "minus_measured": {"net spin moment": 2.96}, "vCPU_hours": 2.1, "longest_run": "Our DFT code, r²SCAN0 relaxation (4 atoms, 432 k-points, spin-polarised, 6 steps): 2.9 min on 16 vCPUs (AMD EPYC)"}, {"method": "r²SCANh", "program": "our DFT code", "qualified_as": {"magnetic order": "its energy against the other sort of order wasn't established"}, "values": {"magnetic order": "ferrimagnetic", "net spin moment": 4.34, "spin moment of Mn": 3.65, "spin moment of V": 2.39}, "minus_measured": {"net spin moment": 2.4}, "vCPU_hours": 1.4, "longest_run": "Our DFT code, r²SCANh relaxation (4 atoms, 432 k-points, spin-polarised, 4 steps): 3.5 min on 16 vCPUs (Intel Xeon)"}]}, "without_a_value": [{"methods": ["PBE+U in our DFT code"], "why": "Our set-up doesn't run it: PBE+U's Hubbard U and elements' energies were fitted to oxides, and don't hold in an alloy."}, {"methods": ["r²SCAN-L in VASP"], "why": "Our set-up doesn't run it."}]}